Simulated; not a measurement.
{"formula": "Mo", "space_group": "Im-3m", "property": "heat capacity and entropy", "units": {"heat capacity": "J/(K·mol of atoms)", "standard entropy": "J/(K·mol of atoms)"}, "notes": ["A measured heat capacity is at constant pressure, and so tends to lie above one at constant volume. It also includes any share of the spins and of the conduction electrons.", "A measured entropy includes any share of the spins and of the conduction electrons, and what expansion adds, which a value at a fixed volume leaves out.", "The starting structure is a measured one from the Crystallography Open Database, with 1 atom in the primitive cell.", "A method without structure_from relaxed the crystal itself. Its time sums all of its runs on this crystal, with any search of magnetic orders. A method with structure_from starts from that ground state, whose runs its time leaves out, and so does one with relaxed_again_from, which then relaxes the crystal by its own method. Runs on elements and free atoms, which many crystals share, are mostly left out too. Machines differ, so like runs' times can differ severalfold. K-points are counted before symmetry."], "measured": [{"quantity": "heat capacity", "value": 24.1, "conditions": "at 298 K", "source": "quoted by the CRC Handbook of Chemistry and Physics, 2000"}, {"quantity": "standard entropy", "value": 28.7, "conditions": "at 298 K", "source": "quoted by the CRC Handbook of Chemistry and Physics, 2000"}], "calculated": {"learned potentials": [{"method": "PET-MAD, quasi-harmonic to first order, at constant pressure, on a structure that the potential relaxed and DFT didn't, at 300 K", "program": "the learned potential PET-MAD", "relaxed_again_from": "r²SCAN", "calculation": "quasi-harmonic phonons in a learned potential", "values": {"heat capacity": 23.8}, "minus_measured": {"heat capacity": -0.3}, "vCPU_hours": 0.043, "longest_run": "The learned potential PET-MAD, relaxation, and quasi-harmonic phonons in supercells (1-atom unit cell): 26 s on 4 vCPUs (Intel Xeon)"}, {"method": "PET-OMAD, quasi-harmonic to first order, at constant pressure, on a structure that the potential relaxed and DFT didn't, at 300 K", "program": "the learned potential PET-OMAD", "relaxed_again_from": "r²SCAN", "calculation": "quasi-harmonic phonons in a learned potential", "values": {"heat capacity": 23.4}, "minus_measured": {"heat capacity": -0.7}, "vCPU_hours": 0.031, "longest_run": "The learned potential PET-OMAD, relaxation, and quasi-harmonic phonons in supercells (1-atom unit cell): 19 s on 4 vCPUs (Intel Xeon)"}, {"method": "PET-OMat, quasi-harmonic to first order, at constant pressure, on a structure that the potential relaxed and DFT didn't, at 300 K", "program": "the learned potential PET-OMat", "relaxed_again_from": "r²SCAN", "calculation": "quasi-harmonic phonons in a learned potential", "values": {"heat capacity": 23.6}, "minus_measured": {"heat capacity": -0.5}, "vCPU_hours": 0.03, "longest_run": "The learned potential PET-OMat, relaxation, and quasi-harmonic phonons in supercells (1-atom unit cell): 19 s on 4 vCPUs (Intel Xeon)"}], "GGAs": [{"method": "PBEsol, quasi-harmonic to first order, at constant pressure, with the electrons' part, if any, at 300 K, on the crystal relaxed again in that", "program": "The DFT code; the learned potential PET-OMAD; the learned potential PET-MAD; the learned potential PET-OMat", "relaxed_again_from": "r²SCAN", "calculation": "quasi-harmonic phonons", "notes": ["Learned potentials only chose its wavevectors and screened its stability."], "values": {"heat capacity": 23.8}, "minus_measured": {"heat capacity": -0.3}, "vCPU_hours": 0.24, "longest_run": "PBEsol single point (6 atoms, 312 k-points): 17 s on 4 vCPUs (Intel Xeon)"}], "meta-GGAs": [{"method": "r²SCAN, quasi-harmonic to first order, at constant pressure, with the electrons' part, if any, at 300 K", "program": "The DFT code; the learned potential PET-OMAD; the learned potential PET-MAD; the learned potential PET-OMat", "structure_from": "r²SCAN", "calculation": "quasi-harmonic phonons", "notes": ["Learned potentials only chose its wavevectors and screened its stability."], "values": {"heat capacity": 23.8}, "minus_measured": {"heat capacity": -0.3}, "vCPU_hours": 0.73, "longest_run": "r²SCAN single point (6 atoms, 336 k-points): 48 s on 4 vCPUs (AMD EPYC)"}]}}